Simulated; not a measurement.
{"formula": "K", "space_group": "Im-3m", "property": "thermal expansion", "units": {"linear thermal expansion": "10⁻⁶/K"}, "notes": ["The starting structure is a measured one from the Crystallography Open Database, with 1 atom in the primitive cell.", "A method without structure_from relaxed the crystal itself. Its time sums all of its runs on this crystal, with any search of magnetic orders. A method with structure_from starts from that ground state, whose runs its time leaves out, and so does one with relaxed_again_from, which then relaxes the crystal by its own method. Runs on elements and free atoms, which many crystals share, are mostly left out too. Machines differ, so like runs' times can differ severalfold. K-points are counted before symmetry."], "measured": [{"quantity": "linear thermal expansion", "value": 83, "conditions": "at room temperature", "source": "quoted on the web site tf.uni-kiel.de"}, {"quantity": "Grüneisen parameter", "value": 1.24, "conditions": "at 295 K, from piston-displacement equations of state", "source": "Anderson and Swenson, Physical Review B, 1983"}], "calculated": {"GGAs": [{"method": "PBEsol, quasi-harmonic to first order, at 300 K, on the crystal relaxed again in that", "program": "The DFT code; the learned potential PET-OMAD; the learned potential PET-MAD; the learned potential PET-OMat", "relaxed_again_from": "r²SCAN", "calculation": "quasi-harmonic phonons", "notes": ["Learned potentials only chose its wavevectors and screened its stability.", "This first-order formula was chosen here over the full quasi-harmonic one because it matched measured expansions better, and this crystal may have been among those compared."], "values": {"linear thermal expansion": 66.4, "Grüneisen parameter": 1.22}, "minus_measured": {"linear thermal expansion": -16.6, "Grüneisen parameter": -0.02}, "vCPU_hours": 0.94, "longest_run": "PBEsol single point (12 atoms, 40 k-points): 46 s on 4 vCPUs (AMD EPYC)", "notes_on_the_results": {"notes": ["The crystal is stable throughout the zone in the learned potential PET-MAD, on a structure that the potential relaxed and DFT didn't. But in the learned potentials PET-OMAD and PET-OMat, which relax the structure in place of DFT, the crystal has imaginary modes of 49i and 9i cm⁻¹ at rest or under a slight strain.", "In our test the first-order coefficient in plain PBEsol was 14 to 24% too low for five soft metals, of the alkalis and the heaviest p elements."]}}], "meta-GGAs": [{"method": "r²SCAN, quasi-harmonic to first order, at 300 K", "program": "The DFT code; the learned potential PET-OMAD; the learned potential PET-MAD; the learned potential PET-OMat", "structure_from": "r²SCAN", "calculation": "quasi-harmonic phonons", "notes": ["Learned potentials only chose its wavevectors and screened its stability.", "In our test the first-order coefficient in plain r²SCAN was 14 to 32% too low for Li, Na, K, Mg and Al.", "This first-order formula was chosen here over the full quasi-harmonic one because it matched measured expansions better, and this crystal may have been among those compared."], "values": {"linear thermal expansion": 56.7, "Grüneisen parameter": 1.04}, "minus_measured": {"linear thermal expansion": -26.3, "Grüneisen parameter": -0.2}, "vCPU_hours": 1.8, "longest_run": "r²SCAN single point (12 atoms, 45 k-points): 39 s on 16 vCPUs (Intel Xeon)", "notes_on_the_results": {"notes": ["The crystal is stable throughout the zone in the learned potential PET-MAD, on a structure that the potential relaxed and DFT didn't. But in the learned potentials PET-OMAD and PET-OMat, which relax the structure in place of DFT, the crystal has imaginary modes of 49i and 10i cm⁻¹ at rest or under a slight strain."]}}]}, "without_a_value": [{"methods": ["quasi-harmonic phonons in a learned potential (potential: PET-MAD), on r²SCAN"], "why": "It ran, and gave no value of this that we count. Its report says: The expansion isn't settled, since some modes change so steeply with strain that the approximation fails by 300 K, as it does near a soft mode or in a very anharmonic crystal."}, {"methods": ["quasi-harmonic phonons in a learned potential (potential: PET-OMAD), on r²SCAN"], "why": "It ran, and gave no value of this that we count. Its report says: Thermal expansion, quasi-harmonic to first order, in the learned potential PET-OMAD, which learned PBEsol: not settled, since on a structure that the potential relaxed and DFT didn't, the crystal's phonons, averaged over its pulls and pushes, have an imaginary mode of 49i cm⁻¹ at q = (0.50, 0.50, 0.03). It may be unstable, or turn so under a slight strain, but a potential can also invent such a mode."}, {"methods": ["quasi-harmonic phonons in a learned potential (potential: PET-OMat), on r²SCAN"], "why": "It ran, and gave no value of this that we count. Its report says: Thermal expansion, quasi-harmonic to first order, in the learned potential PET-OMat, which learned PBE: not settled, since on a structure that the potential relaxed and DFT didn't, the crystal's phonons, averaged over its pulls and pushes, have an imaginary mode of 10i cm⁻¹ at q = (0.50, 0.50, 0.03). It may be unstable, or turn so under a slight strain, but a potential can also invent such a mode."}]}